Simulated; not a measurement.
{"formula": "Sb2O3", "space_group": "Fd-3m", "property": "formation and cohesive energy", "units": {"formation energy": "eV per atom", "cohesive energy": "eV per atom"}, "notes": ["A measured enthalpy of formation is usually for about 298 K, and from the elements in their standard states. It includes zero-point motion and the heat that the compound and its elements take up from 0 K, which a calculated formation energy leaves out.", "The measured volume is a single paper's, mostly at room temperature, and other papers' can differ from it by 1 or 2%.", "The starting structure is a measured one from the Crystallography Open Database, with 20 atoms in the primitive cell.", "A method without structure_from relaxed the crystal itself. Its time sums all of its runs on this crystal, with any search of magnetic orders. A method with structure_from starts from that ground state, whose runs its time leaves out, and so does one with relaxed_again_from, which then relaxes the crystal by its own method. Runs on elements and free atoms, which many crystals share, are mostly left out too. Machines differ, so like runs' times can differ severalfold. K-points are counted before symmetry."], "measured": [{"quantity": "enthalpy of formation", "value": -1.484, "conditions": "at room temperature, taken here to be of the form with space group Fd-3m", "source": "quoted by Friedrich et al., arXiv:1811.08952, 2018"}, {"quantity": "cohesive energy", "value": 4.12, "conditions": "as an enthalpy, which we made from the first enthalpy of formation above and the elements' measured enthalpies of atomisation at 298 K", "source": "for the elements, Li, A Compendium of Geochemistry, 2000, Table I-2, mostly from the NBS tables of 1982; Cox et al., CODATA Key Values for Thermodynamics, 1989", "remark": "Vibrations, and the free atoms' spin–orbit coupling, usually put such a value below the cohesive energy that is calculated without them, most of all with light or with heavy elements."}], "calculated": {"learned potentials": [{"method": "MACE-MPA-0 (a learned potential that was trained on PBE), at its own relaxed structure and not DFT's", "program": "UPET 0.3.1; MACE 0.3.16; ASE 3.30", "values": {"formation energy": -1.28}, "minus_measured": {"formation energy": 0.204}, "vCPU_hours": 0.48, "longest_run": "The learned potentials MACE-MPA-0, PET-MAD, PET-OMat and PET-OMATPES, relaxation in each (40 atoms): 57 s on 4 vCPUs (Intel Xeon)", "time_is_shared_with": ["PET-MAD", "PET-OMATPES", "PET-OMat"]}, {"method": "PET-MAD (a learned potential that was trained on r²SCAN), at its own relaxed structure and not DFT's", "program": "UPET 0.3.1; MACE 0.3.16; ASE 3.30", "values": {"formation energy": -1.383}, "minus_measured": {"formation energy": 0.101}, "vCPU_hours": 0.48, "longest_run": "The learned potentials MACE-MPA-0, PET-MAD, PET-OMat and PET-OMATPES, relaxation in each (40 atoms): 57 s on 4 vCPUs (Intel Xeon)", "time_is_shared_with": ["PET-OMATPES", "PET-OMat", "MACE-MPA-0"]}, {"method": "PET-OMat (a learned potential that was trained on PBE), at its own relaxed structure and not DFT's", "program": "UPET 0.3.1; MACE 0.3.16; ASE 3.30", "values": {"formation energy": -1.315}, "minus_measured": {"formation energy": 0.169}, "vCPU_hours": 0.48, "longest_run": "The learned potentials MACE-MPA-0, PET-MAD, PET-OMat and PET-OMATPES, relaxation in each (40 atoms): 57 s on 4 vCPUs (Intel Xeon)", "time_is_shared_with": ["PET-MAD", "PET-OMATPES", "MACE-MPA-0"]}, {"method": "PET-OMATPES (a learned potential that was trained on r²SCAN), at its own relaxed structure and not DFT's", "program": "UPET 0.3.1; MACE 0.3.16; ASE 3.30", "values": {"formation energy": -1.421}, "minus_measured": {"formation energy": 0.063}, "vCPU_hours": 0.48, "longest_run": "The learned potentials MACE-MPA-0, PET-MAD, PET-OMat and PET-OMATPES, relaxation in each (40 atoms): 57 s on 4 vCPUs (Intel Xeon)", "time_is_shared_with": ["PET-MAD", "PET-OMat", "MACE-MPA-0"]}], "the local density approximation": [{"method": "LDA", "program": "our DFT code", "notes": ["Its PAW files were made for PBE, and in tests two programs' LDA formation energies typically differed by 0.01 eV per atom, and by 0.02 in oxides."], "values": {"formation energy": -1.533}, "minus_measured": {"formation energy": -0.049}, "volume_above_measured_percent": -8.2, "vCPU_hours": 0.033, "longest_run": "Our DFT code, LDA single point (20 atoms, 3×3×3 k-mesh, spin-polarised): 7 s on 4 vCPUs (AMD EPYC)"}], "GGAs": [{"method": "BLYP", "program": "our DFT code", "caution": "Some of these results are doubtful; see the notes after them.", "values": {"formation energy": -1.311}, "minus_measured": {"formation energy": 0.173}, "volume_above_measured_percent": 30.9, "vCPU_hours": 0.064, "longest_run": "Our DFT code, BLYP relaxation (20 atoms, 3×3×3 k-mesh, 8 steps): 9 s on 4 vCPUs (AMD EPYC)", "notes_on_the_results": {"notes": ["Its layers, chains or molecules are all but unbound in this functional, so its volume probably depends on where the relaxation stopped."]}}, {"method": "PBE", "program": "VASP 6.6.1", "values": {"formation energy": -1.27}, "minus_measured": {"formation energy": 0.214}, "volume_above_measured_percent": 11.6}, {"method": "PBE", "program": "our DFT code", "values": {"formation energy": -1.276}, "minus_measured": {"formation energy": 0.208}, "volume_above_measured_percent": 11.7, "vCPU_hours": 0.091, "longest_run": "Our DFT code, PBE relaxation (20 atoms, 5×5×5 k-mesh, 2 steps): 14 s on 16 vCPUs (AMD EPYC)"}, {"method": "PBEsol", "program": "our DFT code", "values": {"formation energy": -1.321}, "minus_measured": {"formation energy": 0.163}, "volume_above_measured_percent": -2.4, "vCPU_hours": 0.033, "longest_run": "Our DFT code, PBEsol single point (20 atoms, 3×3×3 k-mesh, spin-polarised): 7 s on 4 vCPUs (AMD EPYC)"}, {"method": "PBEsol", "program": "VASP 6.6.1", "values": {"formation energy": -1.318}, "minus_measured": {"formation energy": 0.166}, "volume_above_measured_percent": -2.3}, {"method": "revPBE", "program": "our DFT code", "caution": "Some of these results are doubtful; see the notes after them.", "values": {"formation energy": -1.178}, "minus_measured": {"formation energy": 0.306}, "volume_above_measured_percent": 47.5, "vCPU_hours": 0.062, "longest_run": "Our DFT code, revPBE relaxation (20 atoms, 3×3×3 k-mesh, 10 steps): 11 s on 4 vCPUs (AMD EPYC)", "notes_on_the_results": {"notes": ["Its layers, chains or molecules are all but unbound in this functional, so its volume probably depends on where the relaxation stopped."]}}, {"method": "RPBE", "program": "our DFT code", "caution": "Some of these results are doubtful; see the notes after them.", "values": {"formation energy": -1.19}, "minus_measured": {"formation energy": 0.294}, "volume_above_measured_percent": 64.4, "vCPU_hours": 0.05, "longest_run": "Our DFT code, RPBE relaxation (20 atoms, 3×3×3 k-mesh, 10 steps): 11 s on 4 vCPUs (AMD EPYC)", "notes_on_the_results": {"notes": ["Its relaxation moved far from the starting structure, so its bonding may differ from the real crystal's.", "Its layers, chains or molecules are all but unbound in this functional, so its volume probably depends on where the relaxation stopped."]}}], "GGAs with dispersion forces": [{"method": "BEEF-vdW", "program": "VASP 6.6.1", "values": {"formation energy": -1.32}, "minus_measured": {"formation energy": 0.164}, "volume_above_measured_percent": 17.4}, {"method": "optB86b-vdW", "program": "VASP 6.6.1", "values": {"formation energy": -1.392}, "minus_measured": {"formation energy": 0.092}, "volume_above_measured_percent": -0.4}, {"method": "optB88-vdW", "program": "VASP 6.6.1", "values": {"formation energy": -1.443}, "minus_measured": {"formation energy": 0.041}, "volume_above_measured_percent": 1.8}, {"method": "PBE+D3", "program": "our DFT code", "values": {"formation energy": -1.312}, "minus_measured": {"formation energy": 0.172}, "volume_above_measured_percent": -1.1, "vCPU_hours": 0.034, "longest_run": "Our DFT code, PBE+D3 relaxation (20 atoms, 3×3×3 k-mesh, 7 steps): 7 s on 4 vCPUs (AMD EPYC)"}, {"method": "rev-vdW-DF2", "program": "VASP 6.6.1", "values": {"formation energy": -1.383}, "minus_measured": {"formation energy": 0.101}, "volume_above_measured_percent": 0.9}, {"method": "revPBE+D3", "program": "our DFT code", "values": {"formation energy": -1.232}, "minus_measured": {"formation energy": 0.252}, "volume_above_measured_percent": -2.5, "vCPU_hours": 0.034, "longest_run": "Our DFT code, revPBE+D3 relaxation (20 atoms, 3×3×3 k-mesh, 7 steps): 7 s on 4 vCPUs (AMD EPYC)"}, {"method": "rVV10", "program": "VASP 6.6.1", "values": {"formation energy": -1.419}, "minus_measured": {"formation energy": 0.065}, "volume_above_measured_percent": 2.0}, {"method": "vdW-DF-cx", "program": "VASP 6.6.1", "values": {"formation energy": -1.339}, "minus_measured": {"formation energy": 0.145}, "volume_above_measured_percent": -2.6}, {"method": "vdW-DF2", "program": "VASP 6.6.1", "values": {"formation energy": -1.469}, "minus_measured": {"formation energy": 0.015}, "volume_above_measured_percent": 15.2}, {"method": "vdW-DF3-opt2", "program": "VASP 6.6.1", "values": {"formation energy": -1.412}, "minus_measured": {"formation energy": 0.072}, "volume_above_measured_percent": -0.5}, {"method": "BEEF-vdW, with its ensemble's spread", "program": "VASP 6.6.1", "relaxed_again_from": "r²SCAN+rVV10", "uncertainty_of_the_calculation": {"formation energy": 0.16}, "values": {"formation energy": -1.32}, "minus_measured": {"formation energy": 0.164}}], "meta-GGAs": [{"method": "LAK", "program": "VASP 6.6.1", "values": {"formation energy": -1.446}, "minus_measured": {"formation energy": 0.038}, "volume_above_measured_percent": 9.4}, {"method": "MS2", "program": "VASP 6.6.1", "values": {"formation energy": -1.303}, "minus_measured": {"formation energy": 0.181}, "volume_above_measured_percent": 1.3}, {"method": "r²SCAN", "program": "our DFT code", "values": {"formation energy": -1.406, "cohesive energy": 4.13}, "minus_measured": {"formation energy": 0.078, "cohesive energy": 0.01}, "volume_above_measured_percent": 4.0, "vCPU_hours": 0.054, "longest_run": "Our DFT code, r²SCAN single point (20 atoms, 3×3×3 k-mesh, spin-polarised): 9 s on 4 vCPUs (AMD EPYC)"}, {"method": "r²SCAN", "program": "VASP 6.6.1", "values": {"formation energy": -1.4, "cohesive energy": 4.1}, "minus_measured": {"formation energy": 0.084, "cohesive energy": -0.02}, "volume_above_measured_percent": 4.1}, {"method": "r²SCAN", "program": "ABINIT 10.8.3", "notes": ["With this program's PAW files, the formation energies of some oxides, nitrides and fluorides lay 0.04 to 0.07 eV per atom from another program's in tests."], "values": {"formation energy": -1.412}, "minus_measured": {"formation energy": 0.072}, "volume_above_measured_percent": 3.9}, {"method": "r²SCAN+D3", "program": "our DFT code", "values": {"formation energy": -1.424}, "minus_measured": {"formation energy": 0.06}, "volume_above_measured_percent": -0.9, "vCPU_hours": 0.074, "longest_run": "Our DFT code, r²SCAN+D3 relaxation (20 atoms, 3×3×3 k-mesh, 8 steps): 9 s on 4 vCPUs (AMD EPYC)"}, {"method": "r²SCAN+D4", "program": "our DFT code", "values": {"formation energy": -1.434}, "minus_measured": {"formation energy": 0.05}, "volume_above_measured_percent": -0.1, "vCPU_hours": 0.07, "longest_run": "Our DFT code, r²SCAN+D4 relaxation (20 atoms, 3×3×3 k-mesh, 7 steps): 9 s on 4 vCPUs (AMD EPYC)"}, {"method": "r²SCAN+rVV10", "program": "our DFT code", "values": {"formation energy": -1.446, "cohesive energy": 4.27}, "minus_measured": {"formation energy": 0.038, "cohesive energy": 0.15}, "volume_above_measured_percent": -1.5, "vCPU_hours": 0.14, "longest_run": "Our DFT code, r²SCAN+rVV10 single point with band energies (20 atoms, 3×3×3 k-mesh, bands at 21 k-points): 16 s on 16 vCPUs (Intel Xeon)"}, {"method": "SCAN", "program": "VASP 6.6.1", "values": {"formation energy": -1.32}, "minus_measured": {"formation energy": 0.164}, "volume_above_measured_percent": 2.6}, {"method": "r²SCAN+rVV10, corrected for spin–orbit coupling", "program": "our DFT code", "structure_from": "r²SCAN+rVV10", "spin_orbit_shift_from": {"formation energy": "r²SCAN+rVV10+SOC in our DFT code", "cohesive energy": "r²SCAN+rVV10+SOC in our DFT code"}, "values": {"formation energy": -1.431}, "minus_measured": {"formation energy": 0.053}, "vCPU_hours": 0.04, "longest_run": "Our DFT code, r²SCAN+rVV10+SOC single point with band energies (20 atoms, 16 k-points, bands at 9 k-points): 9 s on 16 vCPUs (Intel Xeon)"}, {"method": "r²SCAN, corrected for spin–orbit coupling", "program": "our DFT code", "structure_from": "r²SCAN", "spin_orbit_shift_from": {"formation energy": "r²SCAN+SOC in our DFT code", "cohesive energy": "r²SCAN+SOC in our DFT code"}, "values": {"formation energy": -1.391}, "minus_measured": {"formation energy": 0.093}, "vCPU_hours": 0.031, "longest_run": "Our DFT code, r²SCAN+SOC single point with band energies (20 atoms, 16 k-points, bands at 9 k-points): 7 s on 16 vCPUs (AMD EPYC)"}], "hybrid functionals": [{"method": "HSE06", "program": "our DFT code", "values": {"formation energy": -1.279}, "minus_measured": {"formation energy": 0.205}, "volume_above_measured_percent": 9.7, "vCPU_hours": 0.62, "longest_run": "Our DFT code, HSE06 relaxation (20 atoms, 2×2×2 k-mesh, 7 steps): 95 s on 16 vCPUs (Intel Xeon)"}, {"method": "HSE06", "program": "VASP 6.6.1", "values": {"formation energy": -1.274}, "minus_measured": {"formation energy": 0.21}, "volume_above_measured_percent": 9.4}, {"method": "HSE06+D3", "program": "our DFT code", "values": {"formation energy": -1.294}, "minus_measured": {"formation energy": 0.19}, "volume_above_measured_percent": -4.7, "vCPU_hours": 0.27, "longest_run": "Our DFT code, HSE06 single point with band energies (20 atoms, 16 k-points, bands at 3 k-points): 23 s on 16 vCPUs (Intel Xeon)"}, {"method": "HSEsol", "program": "our DFT code", "values": {"formation energy": -1.326}, "minus_measured": {"formation energy": 0.158}, "volume_above_measured_percent": -1.4, "vCPU_hours": 0.44, "longest_run": "Our DFT code, HSEsol relaxation (20 atoms, 2×2×2 k-mesh, 6 steps): 56 s on 16 vCPUs (AMD EPYC)"}, {"method": "PBE0", "program": "our DFT code", "values": {"formation energy": -1.297}, "minus_measured": {"formation energy": 0.187}, "volume_above_measured_percent": 8.9, "vCPU_hours": 0.23, "longest_run": "Our DFT code, PBE0 relaxation (20 atoms, 2×2×2 k-mesh, 6 steps): 21 s on 16 vCPUs (AMD EPYC)"}, {"method": "r²SCAN0", "program": "our DFT code", "values": {"formation energy": -1.384}, "minus_measured": {"formation energy": 0.1}, "volume_above_measured_percent": 3.6, "vCPU_hours": 0.21, "longest_run": "Our DFT code, r²SCAN0 single point with band energies (20 atoms, 16 k-points, bands at 3 k-points): 18 s on 16 vCPUs (AMD EPYC)"}, {"method": "r²SCANh", "program": "our DFT code", "values": {"formation energy": -1.395}, "minus_measured": {"formation energy": 0.089}, "volume_above_measured_percent": 4.1, "vCPU_hours": 0.23, "longest_run": "Our DFT code, r²SCANh relaxation (20 atoms, 2×2×2 k-mesh, 5 steps): 22 s on 16 vCPUs (Intel Xeon)"}, {"method": "HSE06, corrected for spin–orbit coupling", "program": "our DFT code", "structure_from": "HSE06", "spin_orbit_shift_from": {"formation energy": "r²SCAN+SOC in our DFT code"}, "values": {"formation energy": -1.265}, "minus_measured": {"formation energy": 0.219}, "vCPU_hours": 1.2, "longest_run": "Our DFT code, HSE06+SOC single point with band energies (20 atoms, 2×2×2 k-mesh, bands at 1 k-point): 2.2 min on 32 vCPUs (AMD EPYC)"}], "quantum Monte Carlo and coupled clusters": [{"method": "diffusion Monte Carlo", "program": "QMCPACK 4.4.0; Quantum ESPRESSO 7.5", "structure_from": "r²SCAN+rVV10", "uncertainty_of_the_calculation": {"cohesive energy": 0.07}, "values": {"cohesive energy": 4.12}, "minus_measured": {"cohesive energy": 0.0}, "notes_on_the_results": {"notes": ["This set-up bound the one oxide of Sb in our tests too strongly, by 0.2 eV per atom, so the cohesive energy of Sb₂O₃ may be too high by as much."]}}]}, "without_a_value": [{"methods": ["B3LYP in our DFT code"], "why": "It ran, and gave no value of this that we count. Its report says: Elemental Sb couldn't be calculated in B3LYP, so there is no formation energy."}, {"methods": ["AM05 in VASP"], "why": "It ran, and gave no value of this that we count. Its report says: Elemental O couldn't be calculated in AM05, so there is no formation energy."}, {"methods": ["r²SCAN-L in VASP"], "why": "Our set-up doesn't run it."}, {"methods": ["OFR2 in VASP"], "why": "Our set-up doesn't run it."}, {"methods": ["AFQMC on cohesion"], "why": "Our set-up doesn't run it: Its cell has over 96 electrons to be walked, which is too many for the memory that a run is given here, in the larger basis that a cohesive energy needs."}, {"methods": ["the RPA on formation and cohesion"], "why": "Our set-up doesn't run it: For the cell of this crystal, with 20 atoms in 361 Å³, one of the RPA's runs could outlast the 20 hours on 32 vCPUs that a run is given here. The time also goes by a cell's electrons and its symmetry."}]}